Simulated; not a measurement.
{"formula": "CuAl2", "space_group": "I4/mcm", "property": "cell", "units": {"volume": "Å³ per atom", "a": "Å", "c": "Å"}, "notes": ["The measured volume is a single paper's, mostly at room temperature, and other papers' can differ from it by 1 or 2%.", "A calculated cell leaves out zero-point and thermal expansion, unless its method names them.", "The starting structure is a measured one from the Crystallography Open Database, with 6 atoms in the primitive cell.", "A method without structure_from relaxed the crystal itself. Its time sums all of its runs on this crystal, with any search of magnetic orders. A method with structure_from starts from that ground state, whose runs its time leaves out, and so does one with relaxed_again_from, which then relaxes the crystal by its own method. Runs on elements and free atoms, which many crystals share, are mostly left out too. Machines differ, so like runs' times can differ severalfold. K-points are counted before symmetry."], "measured": [{"quantity": "volume", "value": 14.96, "conditions": "at an unlisted temperature", "source": "Meetsma et al., Journal of Solid State Chemistry, 1989; COD 9012196"}, {"quantity": "a", "value": 6.067, "conditions": "at an unlisted temperature", "source": "Meetsma et al., Journal of Solid State Chemistry, 1989; COD 9012196"}, {"quantity": "c", "value": 4.877, "conditions": "at an unlisted temperature", "source": "Meetsma et al., Journal of Solid State Chemistry, 1989; COD 9012196"}], "calculated": {"the local density approximation": [{"method": "LDA", "program": "our DFT code", "values": {"volume": 14.04, "a": 5.936, "c": 4.781}, "minus_measured": {"volume": -0.92, "a": -0.131, "c": -0.096}, "volume_above_measured_percent": -6.2, "vCPU_hours": 0.051, "longest_run": "Our DFT code, LDA relaxation (6 atoms, 11×11×11 k-mesh, 6 steps): 10 s on 4 vCPUs (Intel Xeon)"}], "GGAs": [{"method": "AM05", "program": "VASP 6.6.1", "values": {"volume": 14.42, "a": 6.02, "c": 4.776}, "minus_measured": {"volume": -0.54, "a": -0.047, "c": -0.101}, "volume_above_measured_percent": -3.6}, {"method": "BLYP", "program": "our DFT code", "values": {"volume": 15.62, "a": 6.128, "c": 4.992}, "minus_measured": {"volume": 0.66, "a": 0.061, "c": 0.115}, "volume_above_measured_percent": 4.4, "vCPU_hours": 0.05, "longest_run": "Our DFT code, BLYP relaxation (6 atoms, 10×10×10 k-mesh, 6 steps): 12 s on 4 vCPUs (Intel Xeon)"}, {"method": "PBE", "program": "our DFT code", "values": {"volume": 14.91, "a": 6.052, "c": 4.884}, "minus_measured": {"volume": -0.05, "a": -0.015, "c": 0.007}, "volume_above_measured_percent": -0.4, "vCPU_hours": 0.044, "longest_run": "Our DFT code, PBE single point with band energies (6 atoms, 8×8×8 k-mesh, bands at 248 k-points): 9 s on 4 vCPUs (Intel Xeon)"}, {"method": "PBEsol", "program": "our DFT code", "values": {"volume": 14.45, "a": 5.995, "c": 4.826}, "minus_measured": {"volume": -0.51, "a": -0.072, "c": -0.051}, "volume_above_measured_percent": -3.4, "vCPU_hours": 0.054, "longest_run": "Our DFT code, PBEsol relaxation (6 atoms, 11×11×11 k-mesh, 6 steps): 13 s on 4 vCPUs (Intel Xeon)"}, {"method": "revPBE", "program": "our DFT code", "values": {"volume": 15.17, "a": 6.088, "c": 4.911}, "minus_measured": {"volume": 0.21, "a": 0.021, "c": 0.034}, "volume_above_measured_percent": 1.4, "vCPU_hours": 0.047, "longest_run": "Our DFT code, revPBE relaxation (6 atoms, 10×10×10 k-mesh, 5 steps): 10 s on 4 vCPUs (Intel Xeon)"}, {"method": "RPBE", "program": "our DFT code", "values": {"volume": 15.26, "a": 6.1, "c": 4.921}, "minus_measured": {"volume": 0.3, "a": 0.033, "c": 0.044}, "volume_above_measured_percent": 2.0, "vCPU_hours": 0.051, "longest_run": "Our DFT code, RPBE relaxation (6 atoms, 10×10×10 k-mesh, 5 steps): 11 s on 4 vCPUs (Intel Xeon)"}, {"method": "PBEsol, at 300 K with vibrations, on the crystal relaxed again in that", "program": "Our DFT code; the learned potential PET-OMAD; the learned potential PET-MAD; the learned potential PET-OMat", "relaxed_again_from": "r²SCAN", "calculation": "quasi-harmonic phonons", "notes": ["Learned potentials only chose its wavevectors and screened its stability."], "values": {"volume": 14.69}, "details": {"volume": "and 14.45 without them"}, "minus_measured": {"volume": -0.27}, "vCPU_hours": 0.4, "longest_run": "Our DFT code, PBEsol single point (12 atoms, 168 k-points): 15 s on 4 vCPUs (Intel Xeon)"}], "GGAs with dispersion forces": [{"method": "BEEF-vdW", "program": "VASP 6.6.1", "values": {"volume": 14.98, "a": 6.092, "c": 4.843}, "minus_measured": {"volume": 0.02, "a": 0.025, "c": -0.034}, "volume_above_measured_percent": 0.1}, {"method": "optB86b-vdW", "program": "VASP 6.6.1", "values": {"volume": 14.74, "a": 6.06, "c": 4.817}, "minus_measured": {"volume": -0.22, "a": -0.007, "c": -0.06}, "volume_above_measured_percent": -1.5}, {"method": "optB88-vdW", "program": "VASP 6.6.1", "values": {"volume": 14.97, "a": 6.088, "c": 4.845}, "minus_measured": {"volume": 0.01, "a": 0.021, "c": -0.032}, "volume_above_measured_percent": 0.0}, {"method": "PBE+D3", "program": "our DFT code", "values": {"volume": 14.26, "a": 5.966, "c": 4.809}, "minus_measured": {"volume": -0.7, "a": -0.101, "c": -0.068}, "volume_above_measured_percent": -4.6, "vCPU_hours": 0.042, "longest_run": "Our DFT code, PBE+D3 relaxation (6 atoms, 11×11×11 k-mesh, 6 steps): 10 s on 4 vCPUs (Intel Xeon)"}, {"method": "rev-vdW-DF2", "program": "VASP 6.6.1", "values": {"volume": 14.79, "a": 6.065, "c": 4.824}, "minus_measured": {"volume": -0.17, "a": -0.002, "c": -0.053}, "volume_above_measured_percent": -1.1}, {"method": "revPBE+D3", "program": "our DFT code", "values": {"volume": 13.93, "a": 5.923, "c": 4.765}, "minus_measured": {"volume": -1.03, "a": -0.144, "c": -0.112}, "volume_above_measured_percent": -6.9, "vCPU_hours": 0.047, "longest_run": "Our DFT code, revPBE+D3 relaxation (6 atoms, 11×11×11 k-mesh, 6 steps): 9 s on 4 vCPUs (Intel Xeon)"}, {"method": "rVV10", "program": "VASP 6.6.1", "values": {"volume": 15.01, "a": 6.098, "c": 4.843}, "minus_measured": {"volume": 0.05, "a": 0.031, "c": -0.034}, "volume_above_measured_percent": 0.3}, {"method": "vdW-DF-cx", "program": "VASP 6.6.1", "values": {"volume": 14.62, "a": 6.046, "c": 4.801}, "minus_measured": {"volume": -0.34, "a": -0.021, "c": -0.076}, "volume_above_measured_percent": -2.2}, {"method": "vdW-DF2", "program": "VASP 6.6.1", "values": {"volume": 15.83, "a": 6.194, "c": 4.952}, "minus_measured": {"volume": 0.87, "a": 0.127, "c": 0.075}, "volume_above_measured_percent": 5.8}, {"method": "vdW-DF3-opt2", "program": "VASP 6.6.1", "values": {"volume": 14.73, "a": 6.058, "c": 4.818}, "minus_measured": {"volume": -0.23, "a": -0.009, "c": -0.059}, "volume_above_measured_percent": -1.5}], "meta-GGAs": [{"method": "LAK", "program": "VASP 6.6.1", "values": {"volume": 14.64, "a": 6.053, "c": 4.795}, "minus_measured": {"volume": -0.32, "a": -0.014, "c": -0.082}, "volume_above_measured_percent": -2.1}, {"method": "MS2", "program": "VASP 6.6.1", "values": {"volume": 14.45, "a": 6.019, "c": 4.788}, "minus_measured": {"volume": -0.51, "a": -0.048, "c": -0.089}, "volume_above_measured_percent": -3.4}, {"method": "OFR2", "program": "VASP 6.6.1", "values": {"volume": 14.34, "a": 6.014, "c": 4.759}, "minus_measured": {"volume": -0.62, "a": -0.053, "c": -0.118}, "volume_above_measured_percent": -4.1}, {"method": "revTPSS", "program": "VASP 6.6.1", "values": {"volume": 14.42, "a": 6.02, "c": 4.775}, "minus_measured": {"volume": -0.54, "a": -0.047, "c": -0.102}, "volume_above_measured_percent": -3.6}, {"method": "r²SCAN", "program": "our DFT code", "values": {"volume": 14.4, "a": 5.997, "c": 4.805}, "minus_measured": {"volume": -0.56, "a": -0.07, "c": -0.072}, "volume_above_measured_percent": -3.7, "vCPU_hours": 0.093, "longest_run": "Our DFT code, r²SCAN single point (6 atoms, 11×11×11 k-mesh): 10 s on 4 vCPUs (Intel Xeon)"}, {"method": "r²SCAN", "program": "VASP 6.6.1", "values": {"volume": 14.36, "a": 6.013, "c": 4.765}, "minus_measured": {"volume": -0.6, "a": -0.054, "c": -0.112}, "volume_above_measured_percent": -4.0}, {"method": "r²SCAN+D3", "program": "our DFT code", "values": {"volume": 14.12, "a": 5.959, "c": 4.772}, "minus_measured": {"volume": -0.84, "a": -0.108, "c": -0.105}, "volume_above_measured_percent": -5.6, "vCPU_hours": 0.077, "longest_run": "Our DFT code, r²SCAN+D3 single point with band energies (6 atoms, 8×8×8 k-mesh, bands at 248 k-points): 11 s on 4 vCPUs (Intel Xeon)"}, {"method": "r²SCAN+D4", "program": "our DFT code", "values": {"volume": 14.22, "a": 5.973, "c": 4.784}, "minus_measured": {"volume": -0.74, "a": -0.094, "c": -0.093}, "volume_above_measured_percent": -4.9, "vCPU_hours": 0.077, "longest_run": "Our DFT code, r²SCAN+D4 relaxation (6 atoms, 8×8×8 k-mesh, 7 steps): 10 s on 4 vCPUs (Intel Xeon)"}, {"method": "r²SCAN+rVV10", "program": "our DFT code", "values": {"volume": 14.32, "a": 5.986, "c": 4.793}, "minus_measured": {"volume": -0.64, "a": -0.081, "c": -0.084}, "volume_above_measured_percent": -4.3, "vCPU_hours": 0.076, "longest_run": "Our DFT code, r²SCAN+rVV10 single point with band energies (6 atoms, 8×8×8 k-mesh, bands at 248 k-points): 11 s on 4 vCPUs (Intel Xeon)"}, {"method": "SCAN", "program": "VASP 6.6.1", "values": {"volume": 14.24, "a": 5.966, "c": 4.802}, "minus_measured": {"volume": -0.72, "a": -0.101, "c": -0.075}, "volume_above_measured_percent": -4.8}, {"method": "r²SCAN, at 300 K with vibrations", "program": "Our DFT code; the learned potential PET-OMAD; the learned potential PET-MAD; the learned potential PET-OMat", "structure_from": "r²SCAN", "calculation": "quasi-harmonic phonons", "notes": ["Learned potentials only chose its wavevectors and screened its stability."], "values": {"volume": 14.63}, "details": {"volume": "and 14.40 without them"}, "minus_measured": {"volume": -0.33}, "vCPU_hours": 1.4, "longest_run": "Our DFT code, r²SCAN single point (12 atoms, 168 k-points): 27 s on 16 vCPUs (AMD EPYC)"}], "hybrid functionals": [{"method": "B3LYP", "program": "our DFT code", "values": {"volume": 15.2, "a": 6.153, "c": 4.817}, "minus_measured": {"volume": 0.24, "a": 0.086, "c": -0.06}, "volume_above_measured_percent": 1.6, "vCPU_hours": 0.3, "longest_run": "Our DFT code, B3LYP relaxation (6 atoms, 5×5×5 k-mesh, 5 steps): 47 s on 16 vCPUs (Intel Xeon)"}, {"method": "HSE06", "program": "our DFT code", "values": {"volume": 14.73, "a": 6.09, "c": 4.764}, "minus_measured": {"volume": -0.23, "a": 0.023, "c": -0.113}, "volume_above_measured_percent": -1.6, "vCPU_hours": 0.3, "longest_run": "Our DFT code, HSE06 relaxation (6 atoms, 5×5×5 k-mesh, 5 steps): 48 s on 16 vCPUs (Intel Xeon)"}, {"method": "HSE06+D3", "program": "our DFT code", "values": {"volume": 13.97, "a": 5.898, "c": 4.819}, "minus_measured": {"volume": -0.99, "a": -0.169, "c": -0.058}, "volume_above_measured_percent": -6.6, "vCPU_hours": 0.33, "longest_run": "Our DFT code, HSE06+D3 relaxation (6 atoms, 6×6×6 k-mesh, 5 steps): 58 s on 16 vCPUs (AMD EPYC)"}, {"method": "HSEsol", "program": "our DFT code", "values": {"volume": 14.4, "a": 6.044, "c": 4.73}, "minus_measured": {"volume": -0.56, "a": -0.023, "c": -0.147}, "volume_above_measured_percent": -3.7, "vCPU_hours": 0.39, "longest_run": "Our DFT code, HSEsol relaxation (6 atoms, 5×5×5 k-mesh, 4 steps): 66 s on 16 vCPUs (Intel Xeon)"}, {"method": "PBE0", "program": "our DFT code", "values": {"volume": 14.69, "a": 6.083, "c": 4.763}, "minus_measured": {"volume": -0.27, "a": 0.016, "c": -0.114}, "volume_above_measured_percent": -1.8, "vCPU_hours": 0.27, "longest_run": "Our DFT code, PBE0 relaxation (6 atoms, 5×5×5 k-mesh, 5 steps): 40 s on 16 vCPUs (AMD EPYC)"}, {"method": "r²SCAN0", "program": "our DFT code", "values": {"volume": 14.38, "a": 6.038, "c": 4.732}, "minus_measured": {"volume": -0.58, "a": -0.029, "c": -0.145}, "volume_above_measured_percent": -3.9, "vCPU_hours": 0.28, "longest_run": "Our DFT code, r²SCAN0 relaxation (6 atoms, 5×5×5 k-mesh, 5 steps): 42 s on 16 vCPUs (AMD EPYC)"}, {"method": "r²SCANh", "program": "our DFT code", "values": {"volume": 14.36, "a": 6.036, "c": 4.731}, "minus_measured": {"volume": -0.6, "a": -0.031, "c": -0.146}, "volume_above_measured_percent": -4.0, "vCPU_hours": 0.38, "longest_run": "Our DFT code, r²SCANh relaxation (6 atoms, 5×5×5 k-mesh, 4 steps): 65 s on 16 vCPUs (Intel Xeon)"}]}, "without_a_value": [{"methods": ["AFQMC on the volume, on r²SCAN in our DFT code"], "why": "Our set-up doesn't run it: As it's set up here, AFQMC walks closed shells at one k-point, so it takes only an insulator without moments, and this crystal isn't one."}]}